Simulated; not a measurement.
{"formula": "Nb3Br8", "space_group": "R-3m", "property": "optical phonons", "units": {"highest phonon at Γ without LO–TO splitting": "cm⁻¹"}, "notes": ["A measured frequency includes anharmonicity, which a harmonic one leaves out, and a mode that the measurement doesn't see can lie higher.", "The starting structure is a measured one from the Crystallography Open Database, with 22 atoms in the primitive cell.", "Each ground state has the lowest of a few collinear magnetic orders, which needn't be the real crystal's.", "A method without structure_from relaxed the crystal itself. Its time sums all of its runs on this crystal, with any search of magnetic orders. A method with structure_from starts from that ground state, whose runs its time leaves out, and so does one with relaxed_again_from, which then relaxes the crystal by its own method. Runs on elements and free atoms, which many crystals share, are mostly left out too. Machines differ, so like runs' times can differ severalfold. K-points are counted before symmetry."], "caution": "Some of these results are doubtful; see the notes after them.", "measured": [{"quantity": "highest zone-centre phonon that isn't an LO mode", "value": 310, "conditions": "at room temperature, by Raman spectroscopy, on a thick exfoliated flake", "source": "Jeff et al., 2025"}], "calculated": {"learned potentials": [{"method": "PET-OMat, harmonic, on a structure that the potential relaxed and DFT didn't", "program": "the learned potential PET-OMat", "relaxed_again_from": "r²SCAN+rVV10", "calculation": "harmonic phonons in a learned potential", "notes": ["PET-OMat learned no dispersion forces, so the low modes that move whole layers, chains or molecules are unsure."], "values": {"highest phonon at Γ without LO–TO splitting": 291}, "minus_measured": {"highest phonon at Γ without LO–TO splitting": -19}, "vCPU_hours": 0.05, "longest_run": "phonopy, phonon spectrum and thermal properties from given force constants (22 atoms): 2 s on 4 vCPUs (AMD EPYC)"}], "the local density approximation": [{"method": "LDA", "program": "our DFT code", "structure_from": "LDA", "calculation": "lattice dynamics at Γ", "values": {"highest phonon at Γ without LO–TO splitting": 318}, "minus_measured": {"highest phonon at Γ without LO–TO splitting": 8}, "vCPU_hours": 11, "longest_run": "Our DFT code, LDA DFPT Γ-point phonons with their ground state (22 atoms, 196 k-points): 40 min on 16 vCPUs (Intel Xeon)"}], "GGAs": [{"method": "AM05", "program": "VASP 6.6.1", "structure_from": "AM05", "calculation": "lattice dynamics at Γ", "caution": "Some of these results are doubtful; see the notes after them.", "values": {"highest phonon at Γ without LO–TO splitting": 309}, "minus_measured": {"highest phonon at Γ without LO–TO splitting": -1}}, {"method": "BLYP", "program": "our DFT code", "structure_from": "BLYP", "calculation": "lattice dynamics at Γ", "magnetic_order_of_its_ground_state": "antiferromagnetic, undecided", "caution": "Some of these results are doubtful; see the notes after them.", "values": {"highest phonon at Γ without LO–TO splitting": 278}, "minus_measured": {"highest phonon at Γ without LO–TO splitting": -32}, "vCPU_hours": 131, "longest_run": "Our DFT code, BLYP DFPT Γ-point phonons with their ground state (22 atoms, 49 k-points, spin-polarised, cell with vacuum): 3.7 h on 16 vCPUs (Intel Xeon)"}, {"method": "PBE", "program": "our DFT code", "structure_from": "PBE", "calculation": "lattice dynamics at Γ", "magnetic_order_of_its_ground_state": "antiferromagnetic", "caution": "Some of these results are doubtful; see the notes after them.", "values": {"highest phonon at Γ without LO–TO splitting": 295}, "minus_measured": {"highest phonon at Γ without LO–TO splitting": -15}, "vCPU_hours": 215, "longest_run": "Our DFT code, PBE DFPT Γ-point phonons with their ground state (22 atoms, 338 k-points, spin-polarised): 6.2 h on 32 vCPUs (Intel Xeon)"}, {"method": "PBEsol", "program": "our DFT code", "structure_from": "PBEsol", "calculation": "lattice dynamics at Γ", "caution": "Some of these results are doubtful; see the notes after them.", "values": {"highest phonon at Γ without LO–TO splitting": 310}, "minus_measured": {"highest phonon at Γ without LO–TO splitting": 0}, "vCPU_hours": 18, "longest_run": "Our DFT code, PBEsol DFPT Γ-point phonons with their ground state (22 atoms, 196 k-points): 68 min on 16 vCPUs (AMD EPYC)"}, {"method": "PBEsol, harmonic, on the crystal relaxed again in that", "program": "our DFT code", "relaxed_again_from": "r²SCAN+rVV10", "calculation": "harmonic phonons", "caution": "Some of these results are doubtful; see the notes after them.", "values": {"highest phonon at Γ without LO–TO splitting": 310}, "minus_measured": {"highest phonon at Γ without LO–TO splitting": 0}, "vCPU_hours": 75, "longest_run": "Our DFT code, PBEsol single point (44 atoms, 100 k-points, spin-polarised): 15 min on 16 vCPUs (Intel Xeon)", "notes_on_the_results": {"notes": ["The crystal was first relaxed again in that method, from 25.77 to 25.66 Å³ per atom. There it has lost its moments, so these are the phonons of another electronic state. That method has no dispersion forces, so the low modes that move whole layers, chains or molecules are unsure.", "The band gap in PBEsol is too small for Born charges, so the LO–TO splitting is left out near Γ, and the top of each band of modes may be too low."]}}, {"method": "revPBE", "program": "our DFT code", "structure_from": "revPBE", "calculation": "lattice dynamics at Γ", "magnetic_order_of_its_ground_state": "antiferromagnetic, undecided", "caution": "Some of these results are doubtful; see the notes after them.", "values": {"highest phonon at Γ without LO–TO splitting": 289}, "minus_measured": {"highest phonon at Γ without LO–TO splitting": -21}, "vCPU_hours": 201, "longest_run": "Our DFT code, revPBE DFPT Γ-point phonons with their ground state (22 atoms, 242 k-points, spin-polarised): 5.7 h on 32 vCPUs (Intel Xeon)"}, {"method": "RPBE", "program": "our DFT code", "structure_from": "RPBE", "calculation": "lattice dynamics at Γ", "magnetic_order_of_its_ground_state": "antiferromagnetic, undecided", "caution": "Some of these results are doubtful; see the notes after them.", "values": {"highest phonon at Γ without LO–TO splitting": 287}, "minus_measured": {"highest phonon at Γ without LO–TO splitting": -23}, "vCPU_hours": 180, "longest_run": "Our DFT code, RPBE DFPT Γ-point phonons with their ground state (22 atoms, 256 k-points, spin-polarised): 4.4 h on 32 vCPUs (AMD EPYC)"}], "GGAs with dispersion forces": [{"method": "BEEF-vdW", "program": "VASP 6.6.1", "structure_from": "BEEF-vdW", "calculation": "lattice dynamics at Γ", "magnetic_order_of_its_ground_state": "antiferromagnetic", "caution": "Some of these results are doubtful; see the notes after them.", "values": {"highest phonon at Γ without LO–TO splitting": 291}, "minus_measured": {"highest phonon at Γ without LO–TO splitting": -19}}, {"method": "optB86b-vdW", "program": "VASP 6.6.1", "structure_from": "optB86b-vdW", "calculation": "lattice dynamics at Γ", "values": {"highest phonon at Γ without LO–TO splitting": 303}, "minus_measured": {"highest phonon at Γ without LO–TO splitting": -7}}, {"method": "optB88-vdW", "program": "VASP 6.6.1", "structure_from": "optB88-vdW", "calculation": "lattice dynamics at Γ", "values": {"highest phonon at Γ without LO–TO splitting": 297}, "minus_measured": {"highest phonon at Γ without LO–TO splitting": -13}}, {"method": "PBE+D3", "program": "our DFT code", "structure_from": "PBE+D3", "calculation": "lattice dynamics at Γ", "values": {"highest phonon at Γ without LO–TO splitting": 305}, "minus_measured": {"highest phonon at Γ without LO–TO splitting": -5}, "vCPU_hours": 7.9, "longest_run": "Our DFT code, PBE+D3 DFPT Γ-point phonons with their ground state (22 atoms, 196 k-points): 30 min on 16 vCPUs (AMD EPYC)"}, {"method": "rev-vdW-DF2", "program": "VASP 6.6.1", "structure_from": "rev-vdW-DF2", "calculation": "lattice dynamics at Γ", "values": {"highest phonon at Γ without LO–TO splitting": 303}, "minus_measured": {"highest phonon at Γ without LO–TO splitting": -7}}, {"method": "revPBE+D3", "program": "our DFT code", "structure_from": "revPBE+D3", "calculation": "lattice dynamics at Γ", "values": {"highest phonon at Γ without LO–TO splitting": 309}, "minus_measured": {"highest phonon at Γ without LO–TO splitting": -1}, "vCPU_hours": 5.2, "longest_run": "Our DFT code, revPBE+D3 DFPT Γ-point phonons with their ground state (22 atoms, 196 k-points): 20 min on 16 vCPUs (AMD EPYC)"}, {"method": "rVV10", "program": "VASP 6.6.1", "structure_from": "rVV10", "calculation": "lattice dynamics at Γ", "values": {"highest phonon at Γ without LO–TO splitting": 291}, "minus_measured": {"highest phonon at Γ without LO–TO splitting": -19}}, {"method": "vdW-DF-cx", "program": "VASP 6.6.1", "structure_from": "vdW-DF-cx", "calculation": "lattice dynamics at Γ", "values": {"highest phonon at Γ without LO–TO splitting": 308}, "minus_measured": {"highest phonon at Γ without LO–TO splitting": -2}}, {"method": "vdW-DF2", "program": "VASP 6.6.1", "structure_from": "vdW-DF2", "calculation": "lattice dynamics at Γ", "magnetic_order_of_its_ground_state": "antiferromagnetic", "caution": "Some of these results are doubtful; see the notes after them.", "values": {"highest phonon at Γ without LO–TO splitting": 274}, "minus_measured": {"highest phonon at Γ without LO–TO splitting": -36}}, {"method": "vdW-DF3-opt2", "program": "VASP 6.6.1", "structure_from": "vdW-DF3-opt2", "calculation": "lattice dynamics at Γ", "values": {"highest phonon at Γ without LO–TO splitting": 305}, "minus_measured": {"highest phonon at Γ without LO–TO splitting": -5}}], "meta-GGAs": [{"method": "LAK", "program": "VASP 6.6.1", "structure_from": "LAK", "calculation": "lattice dynamics at Γ", "magnetic_order_of_its_ground_state": "antiferromagnetic", "caution": "Some of these results are doubtful; see the notes after them.", "values": {"highest phonon at Γ without LO–TO splitting": 295}, "minus_measured": {"highest phonon at Γ without LO–TO splitting": -15}}, {"method": "MS2", "program": "VASP 6.6.1", "structure_from": "MS2", "calculation": "lattice dynamics at Γ", "magnetic_order_of_its_ground_state": "antiferromagnetic", "caution": "Some of these results are doubtful; see the notes after them.", "values": {"highest phonon at Γ without LO–TO splitting": 307}, "minus_measured": {"highest phonon at Γ without LO–TO splitting": -3}}, {"method": "revTPSS", "program": "VASP 6.6.1", "structure_from": "revTPSS", "calculation": "lattice dynamics at Γ", "caution": "Some of these results are doubtful; see the notes after them.", "values": {"highest phonon at Γ without LO–TO splitting": 306}, "minus_measured": {"highest phonon at Γ without LO–TO splitting": -4}}, {"method": "r²SCAN", "program": "our DFT code", "structure_from": "r²SCAN", "calculation": "lattice dynamics at Γ", "magnetic_order_of_its_ground_state": "antiferromagnetic", "caution": "Some of these results are doubtful; see the notes after them.", "values": {"highest phonon at Γ without LO–TO splitting": 303}, "minus_measured": {"highest phonon at Γ without LO–TO splitting": -7}, "vCPU_hours": 56, "longest_run": "Our DFT code, r²SCAN finite-difference Γ-point phonons with their ground state (22 atoms, 338 k-points, spin-polarised): 3.0 h on 16 vCPUs (Intel Xeon)"}, {"method": "r²SCAN+D3", "program": "our DFT code", "structure_from": "r²SCAN+D3", "calculation": "lattice dynamics at Γ", "magnetic_order_of_its_ground_state": "antiferromagnetic", "caution": "Some of these results are doubtful; see the notes after them.", "values": {"highest phonon at Γ without LO–TO splitting": 308}, "minus_measured": {"highest phonon at Γ without LO–TO splitting": -2}, "vCPU_hours": 24, "longest_run": "Our DFT code, r²SCAN+D3 finite-difference Γ-point phonons with their ground state (22 atoms, 338 k-points, spin-polarised): 74 min on 16 vCPUs (Intel Xeon)"}, {"method": "r²SCAN+D4", "program": "our DFT code", "structure_from": "r²SCAN+D4", "calculation": "lattice dynamics at Γ", "magnetic_order_of_its_ground_state": "antiferromagnetic", "caution": "Some of these results are doubtful; see the notes after them.", "values": {"highest phonon at Γ without LO–TO splitting": 306}, "minus_measured": {"highest phonon at Γ without LO–TO splitting": -4}, "vCPU_hours": 30, "longest_run": "Our DFT code, r²SCAN+D4 finite-difference Γ-point phonons with their ground state (22 atoms, 338 k-points, spin-polarised): 93 min on 16 vCPUs (AMD EPYC)"}, {"method": "r²SCAN+rVV10", "program": "our DFT code", "structure_from": "r²SCAN+rVV10", "calculation": "lattice dynamics at Γ", "magnetic_order_of_its_ground_state": "antiferromagnetic", "values": {"highest phonon at Γ without LO–TO splitting": 308}, "minus_measured": {"highest phonon at Γ without LO–TO splitting": -2}, "vCPU_hours": 30, "longest_run": "Our DFT code, r²SCAN+rVV10 finite-difference Γ-point phonons with their ground state (22 atoms, 338 k-points, spin-polarised): 71 min on 16 vCPUs (AMD EPYC)"}, {"method": "r²SCAN+rVV10, harmonic", "program": "our DFT code", "structure_from": "r²SCAN+rVV10", "calculation": "harmonic phonons", "magnetic_order_of_its_ground_state": "antiferromagnetic", "values": {"highest phonon at Γ without LO–TO splitting": 308}, "minus_measured": {"highest phonon at Γ without LO–TO splitting": -2}, "vCPU_hours": 56, "longest_run": "Our DFT code, r²SCAN+rVV10 single point (44 atoms, 64 k-points, spin-polarised): 8.4 min on 16 vCPUs (Intel Xeon)"}, {"method": "SCAN", "program": "VASP 6.6.1", "structure_from": "SCAN", "calculation": "lattice dynamics at Γ", "magnetic_order_of_its_ground_state": "antiferromagnetic", "caution": "Some of these results are doubtful; see the notes after them.", "values": {"highest phonon at Γ without LO–TO splitting": 305}, "minus_measured": {"highest phonon at Γ without LO–TO splitting": -5}}]}, "without_a_value": [{"methods": ["harmonic phonons in a learned potential (potential: PET-MAD)"], "why": "Our set-up doesn't run it: PET-MAD learned from calculations without spin."}, {"methods": ["harmonic phonons in a learned potential (potential: PET-OMAD)"], "why": "Our set-up doesn't run it: PET-OMAD learned from calculations without spin."}, {"methods": ["lattice dynamics at Γ, on HSE06 in our DFT code", "lattice dynamics at Γ, on HSE06+D3 in our DFT code", "lattice dynamics at Γ, on HSEsol in our DFT code", "lattice dynamics at Γ, on PBE0 in our DFT code", "lattice dynamics at Γ, on r²SCANh in our DFT code"], "why": "It ran, and gave no value of this that we count. Its report says: This tool's values are printed only as calculated, and are too unsure to count as results. It has a soft vibration that may be polar, which may need a finer k-mesh than is used for a cell of this size."}, {"methods": ["lattice dynamics at Γ, on B3LYP in our DFT code"], "why": "It gave no result. It was stopped before it finished. "}, {"methods": ["lattice dynamics at Γ, on r²SCAN0 in our DFT code"], "why": "It gave no result. It stopped with an error."}, {"methods": ["lattice dynamics at Γ, on r²SCAN-L in VASP"], "why": "Our set-up doesn't run it: It has no ground state to start from. The electrons settled in another state when the bands were calculated."}, {"methods": ["lattice dynamics at Γ, on OFR2 in VASP"], "why": "Our set-up doesn't run it: It has no ground state to start from. The electrons did not reach self-consistency."}], "notes_on_the_results": {"notes_on_several_methods": [{"methods": ["AM05", "BLYP", "revPBE", "RPBE", "revTPSS"], "note": "Its relaxation moved far from the starting structure, so its bonding may differ from the real crystal's."}, {"methods": ["AM05", "BLYP", "PBE", "PBEsol", "revPBE", "RPBE", "BEEF-vdW", "vdW-DF2", "LAK", "MS2", "revTPSS", "r²SCAN", "r²SCAN+D3", "r²SCAN+D4", "SCAN"], "note": "The lowest frequency is too near zero to tell whether the crystal would distort, since for such a vibration a real one under 20 cm⁻¹ can't be told from an imaginary one."}, {"methods": ["AM05", "BLYP", "revPBE", "RPBE"], "note": "Its layers, chains or molecules are all but unbound in this functional, so its volume probably depends on where the relaxation stopped."}]}}